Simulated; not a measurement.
{"formula": "CsI", "space_group": "Pm-3m", "property": "formation and cohesive energy", "units": {"formation energy": "eV per atom", "cohesive energy": "eV per atom"}, "notes": ["A measured enthalpy of formation is usually for about 298 K, and from the elements in their standard states. It includes zero-point motion and the heat that the compound and its elements take up from 0 K, which a calculated formation energy leaves out.", "The measured volume is a single paper's, mostly at room temperature, and other papers' can differ from it by 1 or 2%.", "The starting structure is a measured one from the Crystallography Open Database, with 2 atoms in the primitive cell.", "A method without structure_from relaxed the crystal itself. Its time sums all of its runs on this crystal, with any search of magnetic orders. A method with structure_from starts from that ground state, whose runs its time leaves out, and so does one with relaxed_again_from, which then relaxes the crystal by its own method. Runs on elements and free atoms, which many crystals share, are mostly left out too. Machines differ, so like runs' times can differ severalfold. K-points are counted before symmetry."], "measured": [{"quantity": "enthalpy of formation", "value": -1.796, "conditions": "at 298 K, taken here to be of the form with space group Pm-3m", "source": "assessed by Wagman et al., NBS Technical Note 270-8, 1981"}, {"quantity": "cohesive energy", "value": 2.75, "conditions": "as an enthalpy, which we made from the first enthalpy of formation above and the elements' measured enthalpies of atomisation at 298 K", "source": "for the elements, Cox et al., CODATA Key Values for Thermodynamics, 1989", "remark": "Vibrations, and the free atoms' spin–orbit coupling, usually put such a value below the cohesive energy that is calculated without them, most of all with light or with heavy elements."}], "calculated": {"learned potentials": [{"method": "MACE-MPA-0 (a learned potential that was trained on PBE), at its own relaxed structure and not DFT's", "program": "UPET 0.3.1; MACE 0.3.16; ASE 3.30", "values": {"formation energy": -1.519}, "minus_measured": {"formation energy": 0.277}, "vCPU_hours": 0.23, "longest_run": "The learned potentials MACE-MPA-0, PET-MAD, PET-OMat and PET-OMATPES, relaxation in each (11 atoms): 30 s on 4 vCPUs (AMD EPYC)", "time_is_shared_with": ["PET-MAD", "PET-OMATPES", "PET-OMat"]}, {"method": "PET-MAD (a learned potential that was trained on r²SCAN), at its own relaxed structure and not DFT's", "program": "UPET 0.3.1; MACE 0.3.16; ASE 3.30", "values": {"formation energy": -1.793}, "minus_measured": {"formation energy": 0.003}, "vCPU_hours": 0.23, "longest_run": "The learned potentials MACE-MPA-0, PET-MAD, PET-OMat and PET-OMATPES, relaxation in each (11 atoms): 30 s on 4 vCPUs (AMD EPYC)", "time_is_shared_with": ["PET-OMATPES", "PET-OMat", "MACE-MPA-0"]}, {"method": "PET-OMat (a learned potential that was trained on PBE), at its own relaxed structure and not DFT's", "program": "UPET 0.3.1; MACE 0.3.16; ASE 3.30", "values": {"formation energy": -1.538}, "minus_measured": {"formation energy": 0.258}, "vCPU_hours": 0.23, "longest_run": "The learned potentials MACE-MPA-0, PET-MAD, PET-OMat and PET-OMATPES, relaxation in each (11 atoms): 30 s on 4 vCPUs (AMD EPYC)", "time_is_shared_with": ["PET-MAD", "PET-OMATPES", "MACE-MPA-0"]}, {"method": "PET-OMATPES (a learned potential that was trained on r²SCAN), at its own relaxed structure and not DFT's", "program": "UPET 0.3.1; MACE 0.3.16; ASE 3.30", "values": {"formation energy": -1.777}, "minus_measured": {"formation energy": 0.019}, "vCPU_hours": 0.23, "longest_run": "The learned potentials MACE-MPA-0, PET-MAD, PET-OMat and PET-OMATPES, relaxation in each (11 atoms): 30 s on 4 vCPUs (AMD EPYC)", "time_is_shared_with": ["PET-MAD", "PET-OMat", "MACE-MPA-0"]}], "the local density approximation": [{"method": "LDA", "program": "our DFT code", "notes": ["Its PAW files were made for PBE, and in tests two programs' LDA formation energies typically differed by 0.01 eV per atom, and by 0.02 in oxides."], "values": {"formation energy": -1.589}, "minus_measured": {"formation energy": 0.207}, "volume_above_measured_percent": -10.5, "vCPU_hours": 0.017, "longest_run": "Our DFT code, LDA relaxation (2 atoms, 5×5×5 k-mesh, 8 steps): 6 s on 4 vCPUs (Intel Xeon)"}], "GGAs": [{"method": "AM05", "program": "VASP 6.6.1", "values": {"formation energy": -1.502}, "minus_measured": {"formation energy": 0.294}, "volume_above_measured_percent": 3.4}, {"method": "BLYP", "program": "our DFT code", "values": {"formation energy": -1.582}, "minus_measured": {"formation energy": 0.214}, "volume_above_measured_percent": 17.7, "vCPU_hours": 0.016, "longest_run": "Our DFT code, BLYP relaxation (2 atoms, 500 k-points, 2 steps): 7 s on 4 vCPUs (Intel Xeon)"}, {"method": "PBE", "program": "VASP 6.6.1", "values": {"formation energy": -1.539}, "minus_measured": {"formation energy": 0.257}, "volume_above_measured_percent": 6.6}, {"method": "PBE", "program": "our DFT code", "values": {"formation energy": -1.54}, "minus_measured": {"formation energy": 0.256}, "volume_above_measured_percent": 6.7, "vCPU_hours": 0.027, "longest_run": "Our DFT code, PBE relaxation (2 atoms, 500 k-points, 2 steps): 9 s on 4 vCPUs (Intel Xeon)"}, {"method": "PBEsol", "program": "our DFT code", "values": {"formation energy": -1.545}, "minus_measured": {"formation energy": 0.251}, "volume_above_measured_percent": -3.9, "vCPU_hours": 0.013, "longest_run": "Our DFT code, PBEsol relaxation (2 atoms, 500 k-points, 3 steps): 4 s on 4 vCPUs (Intel Xeon)"}, {"method": "PBEsol", "program": "VASP 6.6.1", "values": {"formation energy": -1.544}, "minus_measured": {"formation energy": 0.252}, "volume_above_measured_percent": -3.8}, {"method": "revPBE", "program": "our DFT code", "values": {"formation energy": -1.513}, "minus_measured": {"formation energy": 0.283}, "volume_above_measured_percent": 18.1, "vCPU_hours": 0.014, "longest_run": "Our DFT code, revPBE relaxation (2 atoms, 5×5×5 k-mesh, 7 steps): 5 s on 4 vCPUs (Intel Xeon)"}, {"method": "RPBE", "program": "our DFT code", "values": {"formation energy": -1.514}, "minus_measured": {"formation energy": 0.282}, "volume_above_measured_percent": 21.2, "vCPU_hours": 0.019, "longest_run": "Our DFT code, RPBE relaxation (2 atoms, 5×5×5 k-mesh, 7 steps): 5 s on 4 vCPUs (Intel Xeon)"}], "GGAs with dispersion forces": [{"method": "BEEF-vdW", "program": "VASP 6.6.1", "values": {"formation energy": -1.615}, "minus_measured": {"formation energy": 0.181}, "volume_above_measured_percent": 11.1}, {"method": "optB86b-vdW", "program": "VASP 6.6.1", "values": {"formation energy": -1.639}, "minus_measured": {"formation energy": 0.157}, "volume_above_measured_percent": -2.6}, {"method": "optB88-vdW", "program": "VASP 6.6.1", "values": {"formation energy": -1.675}, "minus_measured": {"formation energy": 0.121}, "volume_above_measured_percent": -1.3}, {"method": "PBE+D3", "program": "our DFT code", "values": {"formation energy": -1.582}, "minus_measured": {"formation energy": 0.214}, "volume_above_measured_percent": -0.4, "vCPU_hours": 0.026, "longest_run": "Our DFT code, PBE+D3 relaxation (2 atoms, 5×5×5 k-mesh, 5 steps): 10 s on 4 vCPUs (Intel Xeon)"}, {"method": "rev-vdW-DF2", "program": "VASP 6.6.1", "values": {"formation energy": -1.61}, "minus_measured": {"formation energy": 0.186}, "volume_above_measured_percent": -1.9}, {"method": "revPBE+D3", "program": "our DFT code", "values": {"formation energy": -1.571}, "minus_measured": {"formation energy": 0.225}, "volume_above_measured_percent": 3.1, "vCPU_hours": 0.012, "longest_run": "Our DFT code, revPBE+D3 relaxation (2 atoms, 5×5×5 k-mesh, 4 steps): 3 s on 4 vCPUs (Intel Xeon)"}, {"method": "rVV10", "program": "VASP 6.6.1", "values": {"formation energy": -1.611}, "minus_measured": {"formation energy": 0.185}, "volume_above_measured_percent": -1.4}, {"method": "vdW-DF-cx", "program": "VASP 6.6.1", "values": {"formation energy": -1.623}, "minus_measured": {"formation energy": 0.173}, "volume_above_measured_percent": -3.3}, {"method": "vdW-DF2", "program": "VASP 6.6.1", "values": {"formation energy": -1.67}, "minus_measured": {"formation energy": 0.126}, "volume_above_measured_percent": 8.4}, {"method": "vdW-DF3-opt2", "program": "VASP 6.6.1", "values": {"formation energy": -1.61}, "minus_measured": {"formation energy": 0.186}, "volume_above_measured_percent": -3.5}, {"method": "BEEF-vdW, with its ensemble's spread", "program": "VASP 6.6.1", "relaxed_again_from": "r²SCAN+rVV10", "uncertainty_of_the_calculation": {"formation energy": 0.11}, "values": {"formation energy": -1.615}, "minus_measured": {"formation energy": 0.181}}], "meta-GGAs": [{"method": "LAK", "program": "VASP 6.6.1", "values": {"formation energy": -1.743}, "minus_measured": {"formation energy": 0.053}, "volume_above_measured_percent": 3.5}, {"method": "MS2", "program": "VASP 6.6.1", "values": {"formation energy": -1.637}, "minus_measured": {"formation energy": 0.159}, "volume_above_measured_percent": 2.6}, {"method": "revTPSS", "program": "VASP 6.6.1", "notes": ["In our tests this functional took one or more elements, which it isn't run on, to energies that seem too low by over 0.1 eV per atom. A compound could do the same."], "values": {"formation energy": -1.623}, "minus_measured": {"formation energy": 0.173}, "volume_above_measured_percent": 3.0}, {"method": "r²SCAN", "program": "our DFT code", "values": {"formation energy": -1.78, "cohesive energy": 2.75}, "minus_measured": {"formation energy": 0.016, "cohesive energy": 0.0}, "volume_above_measured_percent": 2.9, "vCPU_hours": 0.014, "longest_run": "Our DFT code, r²SCAN relaxation (2 atoms, 5×5×5 k-mesh, 4 steps): 3 s on 4 vCPUs (Intel Xeon 6975P-C)"}, {"method": "r²SCAN", "program": "VASP 6.6.1", "values": {"formation energy": -1.778, "cohesive energy": 2.75}, "minus_measured": {"formation energy": 0.018, "cohesive energy": 0.0}, "volume_above_measured_percent": 2.9}, {"method": "r²SCAN", "program": "ABINIT 10.8.3", "values": {"formation energy": -1.778}, "minus_measured": {"formation energy": 0.018}, "volume_above_measured_percent": 3.3}, {"method": "r²SCAN+D3", "program": "our DFT code", "values": {"formation energy": -1.801}, "minus_measured": {"formation energy": -0.005}, "volume_above_measured_percent": -0.2, "vCPU_hours": 0.022, "longest_run": "Our DFT code, r²SCAN+D3 relaxation (2 atoms, 5×5×5 k-mesh, 5 steps): 6 s on 4 vCPUs (Intel Xeon)"}, {"method": "r²SCAN+D4", "program": "our DFT code", "values": {"formation energy": -1.779}, "minus_measured": {"formation energy": 0.017}, "volume_above_measured_percent": 1.1, "vCPU_hours": 0.021, "longest_run": "Our DFT code, r²SCAN+D4 relaxation (2 atoms, 500 k-points, 2 steps): 5 s on 4 vCPUs (Intel Xeon)"}, {"method": "r²SCAN+rVV10", "program": "our DFT code", "values": {"formation energy": -1.802, "cohesive energy": 2.92}, "minus_measured": {"formation energy": -0.006, "cohesive energy": 0.17}, "volume_above_measured_percent": -2.0, "vCPU_hours": 0.062, "longest_run": "Our DFT code, r²SCAN+rVV10 relaxation (2 atoms, 5×5×5 k-mesh, 5 steps): 21 s on 4 vCPUs (Intel Xeon)"}, {"method": "r²SCAN-L", "program": "VASP 6.6.1", "notes": ["In our tests this functional took one or more elements, which it isn't run on, to energies that seem too low by over 0.1 eV per atom. A compound could do the same."], "values": {"formation energy": -1.714}, "minus_measured": {"formation energy": 0.082}, "volume_above_measured_percent": 1.4}, {"method": "SCAN", "program": "VASP 6.6.1", "values": {"formation energy": -1.746}, "minus_measured": {"formation energy": 0.05}, "volume_above_measured_percent": 1.5}, {"method": "r²SCAN+rVV10, corrected for spin–orbit coupling", "program": "our DFT code", "structure_from": "r²SCAN+rVV10", "spin_orbit_shift_from": {"formation energy": "r²SCAN+rVV10+SOC in our DFT code", "cohesive energy": "r²SCAN+rVV10+SOC in our DFT code"}, "values": {"formation energy": -1.789}, "minus_measured": {"formation energy": 0.007}, "vCPU_hours": 0.044, "longest_run": "Our DFT code, r²SCAN+rVV10+SOC single point with band energies (2 atoms, 54 k-points, with a search for the band edges over many further k-points): 21 s on 4 vCPUs (Intel Xeon)"}, {"method": "r²SCAN, corrected for spin–orbit coupling", "program": "our DFT code", "structure_from": "r²SCAN", "spin_orbit_shift_from": {"formation energy": "r²SCAN+SOC in our DFT code", "cohesive energy": "r²SCAN+SOC in our DFT code"}, "values": {"formation energy": -1.767}, "minus_measured": {"formation energy": 0.029}, "vCPU_hours": 0.03, "longest_run": "Our DFT code, r²SCAN+SOC single point with band energies (2 atoms, 54 k-points, with a search for the band edges over many further k-points): 16 s on 4 vCPUs (Intel Xeon)"}], "hybrid functionals": [{"method": "B3LYP", "program": "our DFT code", "values": {"formation energy": -1.724}, "minus_measured": {"formation energy": 0.072}, "volume_above_measured_percent": 13.7, "vCPU_hours": 0.1, "longest_run": "Our DFT code, B3LYP relaxation (2 atoms, 32 k-points, 5 steps): 15 s on 16 vCPUs (Intel Xeon)"}, {"method": "HSE06", "program": "our DFT code", "values": {"formation energy": -1.674}, "minus_measured": {"formation energy": 0.122}, "volume_above_measured_percent": 5.4, "vCPU_hours": 0.23, "longest_run": "Our DFT code, HSE06 relaxation (2 atoms, 32 k-points, 4 steps): 40 s on 16 vCPUs (Intel Xeon)"}, {"method": "HSE06", "program": "VASP 6.6.1", "values": {"formation energy": -1.676}, "minus_measured": {"formation energy": 0.12}, "volume_above_measured_percent": 5.0}, {"method": "HSE06+D3", "program": "our DFT code", "values": {"formation energy": -1.771}, "minus_measured": {"formation energy": 0.025}, "volume_above_measured_percent": -5.3, "vCPU_hours": 0.31, "longest_run": "Our DFT code, HSE06+D3 relaxation (2 atoms, 32 k-points, 4 steps): 44 s on 16 vCPUs (Intel Xeon)"}, {"method": "HSEsol", "program": "our DFT code", "values": {"formation energy": -1.689}, "minus_measured": {"formation energy": 0.107}, "volume_above_measured_percent": -1.9, "vCPU_hours": 0.09, "longest_run": "Our DFT code, HSEsol relaxation (2 atoms, 32 k-points, 5 steps): 11 s on 16 vCPUs (Intel Xeon)"}, {"method": "PBE0", "program": "our DFT code", "values": {"formation energy": -1.698}, "minus_measured": {"formation energy": 0.098}, "volume_above_measured_percent": 5.0, "vCPU_hours": 0.087, "longest_run": "Our DFT code, PBE0 relaxation (2 atoms, 32 k-points, 4 steps): 12 s on 16 vCPUs (Intel Xeon)"}, {"method": "r²SCAN0", "program": "our DFT code", "values": {"formation energy": -1.848}, "minus_measured": {"formation energy": -0.052}, "volume_above_measured_percent": 2.8, "vCPU_hours": 0.077, "longest_run": "Our DFT code, r²SCAN0 relaxation (2 atoms, 32 k-points, 3 steps): 8 s on 16 vCPUs (Intel Xeon)"}, {"method": "r²SCANh", "program": "our DFT code", "values": {"formation energy": -1.81}, "minus_measured": {"formation energy": -0.014}, "volume_above_measured_percent": 3.4, "vCPU_hours": 0.084, "longest_run": "Our DFT code, r²SCANh relaxation (2 atoms, 32 k-points, 4 steps): 9 s on 16 vCPUs (Intel Xeon)"}, {"method": "HSE06, corrected for spin–orbit coupling", "program": "our DFT code", "structure_from": "HSE06", "spin_orbit_shift_from": {"formation energy": "r²SCAN+SOC in our DFT code"}, "values": {"formation energy": -1.661}, "minus_measured": {"formation energy": 0.135}, "vCPU_hours": 0.059, "longest_run": "Our DFT code, r²SCAN+SOC single point with band energies (2 atoms, 54 k-points, with a search for the band edges over many further k-points): 16 s on 4 vCPUs (Intel Xeon)"}], "the RPA": [{"method": "RPA", "program": "VASP 6.6.1", "structure_from": "r²SCAN+rVV10", "uncertainty_of_the_calculation": {"formation energy": 0.03}, "notes": ["The RPA's orbitals, r²SCAN's and not PBEsol's, were chosen here partly because they matched measured energies and volumes slightly better, in tests that may have included this crystal."], "values": {"formation energy": -1.82}, "minus_measured": {"formation energy": -0.02}}], "quantum Monte Carlo and coupled clusters": [{"method": "AFQMC", "program": "Our DFT code; VASP 6.6.1", "structure_from": "r²SCAN+rVV10", "uncertainty_of_the_calculation": {"cohesive energy": 0.07}, "notes": ["Our DFT code calculated the energy by auxiliary-field quantum Monte Carlo (AFQMC) for the structure that r²SCAN+rVV10 relaxed, in a supercell of 4 atoms at one k-point, with a basis made from PBEsol's orbitals. VASP carried it to the infinite crystal by the random-phase approximation (RPA) on Hartree–Fock orbitals."], "values": {"cohesive energy": 2.89}, "minus_measured": {"cohesive energy": 0.14}}, {"method": "diffusion Monte Carlo", "program": "QMCPACK 4.4.0; Quantum ESPRESSO 7.5", "structure_from": "r²SCAN+rVV10", "uncertainty_of_the_calculation": {"cohesive energy": 0.07}, "notes": ["Spin–orbit coupling, which is left out, lowers the free atoms by about 0.16 eV per atom, by measured or calculated levels, so the cohesive energy of CsI is too high by up to about that much, here and in a functional alike."], "values": {"cohesive energy": 2.88}, "minus_measured": {"cohesive energy": 0.13}}]}, "without_a_value": [{"methods": ["OFR2 in VASP"], "why": "Our set-up doesn't run it."}]}